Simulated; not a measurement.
{"formula": "UAs2", "space_group": "P4/nmm", "property": "Sommerfeld coefficient", "units": {"Sommerfeld coefficient": "mJ/(mol K²)"}, "notes": ["A measured coefficient includes the enhancement of the electrons' mass by phonons and by spin fluctuations.", "The measured volume is a single paper's, mostly at room temperature, and other papers' can differ from it by 1 or 2%.", "A value from a ground state's bands leaves out spin–orbit coupling.", "The starting structure is a measured one from the Crystallography Open Database, with 6 atoms in the primitive cell.", "Each ground state has the lowest of a few collinear magnetic orders, which needn't be the real crystal's.", "A method without structure_from relaxed the crystal itself. Its time sums all of its runs on this crystal, with any search of magnetic orders. A method with structure_from starts from that ground state, whose runs its time leaves out, and so does one with relaxed_again_from, which then relaxes the crystal by its own method. Runs on elements and free atoms, which many crystals share, are mostly left out too. Machines differ, so like runs' times can differ severalfold. K-points are counted before symmetry."], "notes_on_several_methods": [{"methods": ["LDA's bands alone, averaged over about 0.1 eV", "AM05's bands alone, averaged over about 0.1 eV", "BLYP's bands alone, averaged over about 0.1 eV", "PBE's bands alone, averaged over about 0.1 eV", "PBEsol's bands alone, averaged over about 0.1 eV", "revPBE's bands alone, averaged over about 0.1 eV", "RPBE's bands alone, averaged over about 0.1 eV", "BEEF-vdW's bands alone, averaged over about 0.1 eV", "optB86b-vdW's bands alone, averaged over about 0.1 eV", "optB88-vdW's bands alone, averaged over about 0.1 eV", "PBE+D3's bands alone, averaged over about 0.1 eV", "rev-vdW-DF2's bands alone, averaged over about 0.1 eV", "revPBE+D3's bands alone, averaged over about 0.1 eV", "rVV10's bands alone, averaged over about 0.1 eV", "vdW-DF-cx's bands alone, averaged over about 0.1 eV", "vdW-DF2's bands alone, averaged over about 0.1 eV", "vdW-DF3-opt2's bands alone, averaged over about 0.1 eV", "LAK's bands alone, averaged over about 0.1 eV", "MS2's bands alone, averaged over about 0.1 eV", "r²SCAN's bands alone, averaged over about 0.1 eV in VASP 6.6.1", "r²SCAN+D3's bands alone, averaged over about 0.1 eV", "r²SCAN+D4's bands alone, averaged over about 0.1 eV", "SCAN's bands alone, averaged over about 0.1 eV"], "note": "Spin–orbit coupling, which is left out, splits the 5f bands of uranium, and DFT can miss strong correlation in them, so the real states at the Fermi level may be quite different."}], "measured": [{"quantity": "Sommerfeld coefficient", "value": 11.7, "conditions": "at low temperatures, from the heat capacity, on a single crystal", "source": "Aoki, thesis, 2000"}], "calculated": {"the local density approximation": [{"method": "LDA's bands alone, averaged over about 0.1 eV", "program": "our DFT code", "qualified_as": {"Sommerfeld coefficient": "in its own antiferromagnetic order"}, "values": {"Sommerfeld coefficient": 12.1}, "minus_measured": {"Sommerfeld coefficient": 0.4}, "volume_above_measured_percent": -6.6, "magnetic_order": "antiferromagnetic", "vCPU_hours": 0.61, "longest_run": "Our DFT code, LDA single point (12 atoms, 392 k-points, spin-polarised): 1.7 min on 4 vCPUs (AMD EPYC)"}], "GGAs": [{"method": "AM05's bands alone, averaged over about 0.1 eV", "program": "VASP 6.6.1", "qualified_as": {"Sommerfeld coefficient": "in its own antiferromagnetic order"}, "values": {"Sommerfeld coefficient": 11.7}, "minus_measured": {"Sommerfeld coefficient": 0.0}, "volume_above_measured_percent": -5.4, "magnetic_order": "antiferromagnetic"}, {"method": "BLYP's bands alone, averaged over about 0.1 eV", "program": "our DFT code", "qualified_as": {"Sommerfeld coefficient": "in its own antiferromagnetic order"}, "values": {"Sommerfeld coefficient": 6.63}, "minus_measured": {"Sommerfeld coefficient": -5.07}, "volume_above_measured_percent": 9.5, "magnetic_order": "antiferromagnetic", "vCPU_hours": 2.7, "longest_run": "Our DFT code, BLYP single point (24 atoms, 90 k-points, spin-polarised, light settings): 2.4 min on 16 vCPUs (Intel Xeon)"}, {"method": "PBE's bands alone, averaged over about 0.1 eV", "program": "VASP 6.6.1", "qualified_as": {"Sommerfeld coefficient": "in its own antiferromagnetic order"}, "values": {"Sommerfeld coefficient": 11.8}, "minus_measured": {"Sommerfeld coefficient": 0.1}, "volume_above_measured_percent": 0.1, "magnetic_order": "antiferromagnetic, undecided"}, {"method": "PBE's bands alone, averaged over about 0.1 eV", "program": "our DFT code", "qualified_as": {"Sommerfeld coefficient": "in its own antiferromagnetic order"}, "values": {"Sommerfeld coefficient": 12.1}, "minus_measured": {"Sommerfeld coefficient": 0.4}, "volume_above_measured_percent": 0.2, "magnetic_order": "antiferromagnetic", "vCPU_hours": 0.84, "longest_run": "Our DFT code, PBE relaxation (6 atoms, 648 k-points, spin-polarised, 5 steps): 45 s on 16 vCPUs (Intel Xeon)"}, {"method": "PBEsol's bands alone, averaged over about 0.1 eV", "program": "our DFT code", "qualified_as": {"Sommerfeld coefficient": "in its own antiferromagnetic order"}, "values": {"Sommerfeld coefficient": 11.7}, "minus_measured": {"Sommerfeld coefficient": 0.0}, "volume_above_measured_percent": -4.5, "magnetic_order": "antiferromagnetic", "vCPU_hours": 0.9, "longest_run": "Our DFT code, PBEsol relaxation (12 atoms, 392 k-points, spin-polarised, 5 steps): 46 s on 16 vCPUs (AMD EPYC)"}, {"method": "PBEsol's bands alone, averaged over about 0.1 eV", "program": "VASP 6.6.1", "qualified_as": {"Sommerfeld coefficient": "in its own antiferromagnetic order"}, "values": {"Sommerfeld coefficient": 11.3}, "minus_measured": {"Sommerfeld coefficient": -0.4}, "volume_above_measured_percent": -4.7, "magnetic_order": "antiferromagnetic"}, {"method": "revPBE's bands alone, averaged over about 0.1 eV", "program": "our DFT code", "qualified_as": {"Sommerfeld coefficient": "in its own antiferromagnetic order"}, "values": {"Sommerfeld coefficient": 12.2}, "minus_measured": {"Sommerfeld coefficient": 0.5}, "volume_above_measured_percent": 1.9, "magnetic_order": "antiferromagnetic", "vCPU_hours": 1.5, "longest_run": "Our DFT code, revPBE relaxation (12 atoms, 160 k-points, spin-polarised, 6 steps): 1.8 min on 16 vCPUs (AMD EPYC)"}, {"method": "RPBE's bands alone, averaged over about 0.1 eV", "program": "our DFT code", "qualified_as": {"Sommerfeld coefficient": "in its own antiferromagnetic order"}, "values": {"Sommerfeld coefficient": 12.2}, "minus_measured": {"Sommerfeld coefficient": 0.5}, "volume_above_measured_percent": 2.6, "magnetic_order": "antiferromagnetic", "vCPU_hours": 1.4, "longest_run": "Our DFT code, RPBE relaxation (12 atoms, 160 k-points, spin-polarised, 5 steps): 92 s on 16 vCPUs (Intel Xeon)"}], "GGAs with dispersion forces": [{"method": "BEEF-vdW's bands alone, averaged over about 0.1 eV", "program": "VASP 6.6.1", "qualified_as": {"Sommerfeld coefficient": "in its own antiferromagnetic order"}, "values": {"Sommerfeld coefficient": 5.01}, "minus_measured": {"Sommerfeld coefficient": -6.69}, "volume_above_measured_percent": 4.5, "magnetic_order": "antiferromagnetic"}, {"method": "optB86b-vdW's bands alone, averaged over about 0.1 eV", "program": "VASP 6.6.1", "qualified_as": {"Sommerfeld coefficient": "in its own antiferromagnetic order"}, "values": {"Sommerfeld coefficient": 12.1}, "minus_measured": {"Sommerfeld coefficient": 0.4}, "volume_above_measured_percent": -1.6, "magnetic_order": "antiferromagnetic, undecided"}, {"method": "optB88-vdW's bands alone, averaged over about 0.1 eV", "program": "VASP 6.6.1", "qualified_as": {"Sommerfeld coefficient": "in its own antiferromagnetic order"}, "values": {"Sommerfeld coefficient": 12.1}, "minus_measured": {"Sommerfeld coefficient": 0.4}, "volume_above_measured_percent": 1.4, "magnetic_order": "antiferromagnetic, undecided"}, {"method": "PBE+D3's bands alone, averaged over about 0.1 eV", "program": "our DFT code", "qualified_as": {"Sommerfeld coefficient": "in its own antiferromagnetic order"}, "values": {"Sommerfeld coefficient": 11.4}, "minus_measured": {"Sommerfeld coefficient": -0.3}, "volume_above_measured_percent": -3.9, "magnetic_order": "antiferromagnetic, undecided", "vCPU_hours": 1.5, "longest_run": "Our DFT code, PBE+D3 relaxation (12 atoms, 160 k-points, spin-polarised, 6 steps): 89 s on 16 vCPUs (Intel Xeon)"}, {"method": "rev-vdW-DF2's bands alone, averaged over about 0.1 eV", "program": "VASP 6.6.1", "qualified_as": {"Sommerfeld coefficient": "in its own antiferromagnetic order"}, "values": {"Sommerfeld coefficient": 12.2}, "minus_measured": {"Sommerfeld coefficient": 0.5}, "volume_above_measured_percent": -1.0, "magnetic_order": "antiferromagnetic, undecided"}, {"method": "revPBE+D3's bands alone, averaged over about 0.1 eV", "program": "our DFT code", "qualified_as": {"Sommerfeld coefficient": "in its own antiferromagnetic order"}, "values": {"Sommerfeld coefficient": 10.9}, "minus_measured": {"Sommerfeld coefficient": -0.8}, "volume_above_measured_percent": -5.9, "magnetic_order": "antiferromagnetic, undecided", "vCPU_hours": 2.2, "longest_run": "Our DFT code, revPBE+D3 relaxation (12 atoms, 160 k-points, spin-polarised, 6 steps): 2.8 min on 16 vCPUs (Intel Xeon)"}, {"method": "rVV10's bands alone, averaged over about 0.1 eV", "program": "VASP 6.6.1", "qualified_as": {"Sommerfeld coefficient": "in its own antiferromagnetic order"}, "values": {"Sommerfeld coefficient": 5.32}, "minus_measured": {"Sommerfeld coefficient": -6.38}, "volume_above_measured_percent": 5.9, "magnetic_order": "antiferromagnetic"}, {"method": "vdW-DF-cx's bands alone, averaged over about 0.1 eV", "program": "VASP 6.6.1", "qualified_as": {"Sommerfeld coefficient": "in its own antiferromagnetic order"}, "values": {"Sommerfeld coefficient": 11.8}, "minus_measured": {"Sommerfeld coefficient": 0.1}, "volume_above_measured_percent": -3.4, "magnetic_order": "antiferromagnetic"}, {"method": "vdW-DF2's bands alone, averaged over about 0.1 eV", "program": "VASP 6.6.1", "qualified_as": {"Sommerfeld coefficient": "in its own antiferromagnetic order"}, "values": {"Sommerfeld coefficient": 5.0}, "minus_measured": {"Sommerfeld coefficient": -6.7}, "volume_above_measured_percent": 16.6, "magnetic_order": "antiferromagnetic"}, {"method": "vdW-DF3-opt2's bands alone, averaged over about 0.1 eV", "program": "VASP 6.6.1", "qualified_as": {"Sommerfeld coefficient": "in its own antiferromagnetic order"}, "values": {"Sommerfeld coefficient": 12.2}, "minus_measured": {"Sommerfeld coefficient": 0.5}, "volume_above_measured_percent": -1.4, "magnetic_order": "antiferromagnetic, undecided"}], "meta-GGAs": [{"method": "LAK's bands alone, averaged over about 0.1 eV", "program": "VASP 6.6.1", "qualified_as": {"Sommerfeld coefficient": "in its own antiferromagnetic order"}, "values": {"Sommerfeld coefficient": 1.63}, "minus_measured": {"Sommerfeld coefficient": -10.07}, "volume_above_measured_percent": 10.1, "magnetic_order": "antiferromagnetic", "notes_on_the_results": {"notes": ["Its relaxed structure has space group P2_1/m."]}}, {"method": "MS2's bands alone, averaged over about 0.1 eV", "program": "VASP 6.6.1", "qualified_as": {"Sommerfeld coefficient": "in its own ferromagnetic order"}, "values": {"Sommerfeld coefficient": 6.44}, "minus_measured": {"Sommerfeld coefficient": -5.26}, "volume_above_measured_percent": -3.0, "magnetic_order": "ferromagnetic, undecided"}, {"method": "r²SCAN's bands alone, averaged over about 0.1 eV", "program": "our DFT code", "qualified_as": {"Sommerfeld coefficient": "in its own antiferromagnetic order"}, "notes": ["DFT can miss strong correlation in the 5f bands of uranium, so the real states at the Fermi level may be quite different."], "values": {"Sommerfeld coefficient": 3.23}, "minus_measured": {"Sommerfeld coefficient": -8.47}, "volume_above_measured_percent": 3.6, "magnetic_order": "antiferromagnetic", "vCPU_hours": 14, "longest_run": "Our DFT code, r²SCAN relaxation (12 atoms, 168 k-points, spin-polarised, 12 steps): 26 min on 16 vCPUs (AMD EPYC)"}, {"method": "r²SCAN's bands alone, averaged over about 0.1 eV", "program": "VASP 6.6.1", "qualified_as": {"Sommerfeld coefficient": "in its own antiferromagnetic order"}, "values": {"Sommerfeld coefficient": 3.18}, "minus_measured": {"Sommerfeld coefficient": -8.52}, "volume_above_measured_percent": 3.2, "magnetic_order": "antiferromagnetic"}, {"method": "r²SCAN+D3's bands alone, averaged over about 0.1 eV", "program": "our DFT code", "qualified_as": {"Sommerfeld coefficient": "in its own antiferromagnetic order"}, "values": {"Sommerfeld coefficient": 3.26}, "minus_measured": {"Sommerfeld coefficient": -8.44}, "volume_above_measured_percent": 1.4, "magnetic_order": "antiferromagnetic", "vCPU_hours": 9.6, "longest_run": "Our DFT code, r²SCAN+D3 relaxation (12 atoms, 168 k-points, spin-polarised, 10 steps): 8.2 min on 16 vCPUs (Intel Xeon)"}, {"method": "r²SCAN+D4's bands alone, averaged over about 0.1 eV", "program": "our DFT code", "qualified_as": {"Sommerfeld coefficient": "in its own antiferromagnetic order"}, "values": {"Sommerfeld coefficient": 3.25}, "minus_measured": {"Sommerfeld coefficient": -8.45}, "volume_above_measured_percent": 2.2, "magnetic_order": "antiferromagnetic", "vCPU_hours": 7.2, "longest_run": "Our DFT code, r²SCAN+D4 relaxation (12 atoms, 168 k-points, spin-polarised, 8 steps): 7.5 min on 16 vCPUs (Intel Xeon)"}, {"method": "r²SCAN+rVV10's bands alone, averaged over about 0.1 eV", "program": "our DFT code", "qualified_as": {"Sommerfeld coefficient": "in its own antiferromagnetic order"}, "notes": ["DFT can miss strong correlation in the 5f bands of uranium, so the real states at the Fermi level may be quite different."], "values": {"Sommerfeld coefficient": 3.29}, "minus_measured": {"Sommerfeld coefficient": -8.41}, "volume_above_measured_percent": 2.0, "magnetic_order": "antiferromagnetic", "vCPU_hours": 13, "longest_run": "Our DFT code, r²SCAN+rVV10 relaxation (12 atoms, 168 k-points, spin-polarised, 10 steps): 15 min on 16 vCPUs (Intel Xeon)"}, {"method": "SCAN's bands alone, averaged over about 0.1 eV", "program": "VASP 6.6.1", "qualified_as": {"Sommerfeld coefficient": "in its own antiferromagnetic order"}, "notes": ["In our first four compounds of uranium, SCAN in VASP lay unusually far from r²SCAN, by 0.6 to 0.9 eV per U and 3 to 5% in volume. We haven't checked whether that comes from the functional or from its PAW file, which was made for PBE."], "values": {"Sommerfeld coefficient": 11.8}, "minus_measured": {"Sommerfeld coefficient": 0.1}, "volume_above_measured_percent": -2.4, "magnetic_order": "antiferromagnetic"}]}, "without_a_value": [{"methods": ["r²SCAN in ABINIT"], "why": "Our set-up doesn't run it."}, {"methods": ["revTPSS in VASP"], "why": "It gave no result. It was stopped before it finished."}, {"methods": ["r²SCAN-L in VASP"], "why": "It gave no result. The electrons did not reach self-consistency."}, {"methods": ["OFR2 in VASP"], "why": "It gave no result. The electrons settled in another state when the bands were calculated."}]}